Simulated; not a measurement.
{"formula": "NiSe2", "space_group": "Pa-3", "property": "formation and cohesive energy", "units": {"formation energy": "eV per atom", "cohesive energy": "eV per atom"}, "notes": ["A measured enthalpy of formation is usually for about 298 K, and from the elements in their standard states. It includes zero-point motion and the heat that the compound and its elements take up from 0 K, which a calculated formation energy leaves out.", "The measured volume is a single paper's, mostly at room temperature, and other papers' can differ from it by 1 or 2%.", "The starting structure is a measured one from the Crystallography Open Database, with 12 atoms in the primitive cell.", "Each ground state has the lowest of a few collinear magnetic orders, which needn't be the real crystal's.", "A method without structure_from relaxed the crystal itself. Its time sums all of its runs on this crystal, with any search of magnetic orders. A method with structure_from starts from that ground state, whose runs its time leaves out, and so does one with relaxed_again_from, which then relaxes the crystal by its own method. Runs on elements and free atoms, which many crystals share, are mostly left out too. Machines differ, so like runs' times can differ severalfold. K-points are counted before symmetry."], "notes_on_several_methods": [{"methods": ["BLYP", "RPBE", "vdW-DF2", "MS2", "r²SCAN in ABINIT 10.8.3", "r²SCAN+D3", "r²SCAN+rVV10"], "note": "The ground state's runs didn't search the filling of the open d or f shell, so a state of lower energy, perhaps with a gap, may have been missed."}, {"methods": ["B3LYP", "HSE06", "HSE06+D3", "HSEsol", "PBE0", "r²SCAN0", "r²SCANh"], "note": "Elemental Ni's magnetic order and energy are in doubt, since its d orbitals have several states. In our tests in HSE06, a ferromagnet of lower symmetry lay 0.05 eV per atom below the cubic one that was compared."}], "measured": [{"quantity": "enthalpy of formation", "value": -0.376, "conditions": "give or take 0.044, at 298 K, taken here to be of the form with space group Pa-3", "source": "quoted by Achimovičová et al., Nanomaterials, 2022"}, {"quantity": "cohesive energy", "value": 3.5, "conditions": "as an enthalpy, which we made from the first enthalpy of formation above and the elements' measured enthalpies of atomisation at 298 K", "source": "for the elements, McBride et al., NASA Glenn Coefficients for Calculating Thermodynamic Properties of Individual Species, 2002; Grønvold et al., The Actinide Chalcogenides, 1984, as quoted by Chandrasekharaiah and Margrave, J. Phys. Chem. Ref. Data 23, 499, 1994", "remark": "Vibrations, and the free atoms' spin–orbit coupling, usually put such a value below the cohesive energy that is calculated without them, most of all with light or with heavy elements."}], "calculated": {"learned potentials": [{"method": "MACE-MPA-0 (a learned potential that was trained on PBE), at its own relaxed structure and not DFT's", "program": "UPET 0.3.1; MACE 0.3.16; ASE 3.30", "values": {"formation energy": -0.243}, "minus_measured": {"formation energy": 0.133}, "vCPU_hours": 0.34, "longest_run": "The learned potentials MACE-MPA-0, PET-MAD, PET-OMat and PET-OMATPES, relaxation in each (20 atoms): 36 s on 4 vCPUs (AMD EPYC)", "time_is_shared_with": ["PET-OMATPES", "PET-OMat"]}, {"method": "PET-OMat (a learned potential that was trained on PBE), at its own relaxed structure and not DFT's", "program": "UPET 0.3.1; MACE 0.3.16; ASE 3.30", "values": {"formation energy": -0.234}, "minus_measured": {"formation energy": 0.142}, "vCPU_hours": 0.34, "longest_run": "The learned potentials MACE-MPA-0, PET-MAD, PET-OMat and PET-OMATPES, relaxation in each (20 atoms): 36 s on 4 vCPUs (AMD EPYC)", "time_is_shared_with": ["PET-OMATPES", "MACE-MPA-0"]}, {"method": "PET-OMATPES (a learned potential that was trained on r²SCAN), at its own relaxed structure and not DFT's", "program": "UPET 0.3.1; MACE 0.3.16; ASE 3.30", "values": {"formation energy": -0.292}, "minus_measured": {"formation energy": 0.084}, "vCPU_hours": 0.34, "longest_run": "The learned potentials MACE-MPA-0, PET-MAD, PET-OMat and PET-OMATPES, relaxation in each (20 atoms): 36 s on 4 vCPUs (AMD EPYC)", "time_is_shared_with": ["PET-OMat", "MACE-MPA-0"]}], "the local density approximation": [{"method": "LDA", "program": "our DFT code", "notes": ["Its PAW files were made for PBE, and in tests two programs' LDA formation energies typically differed by 0.01 eV per atom, and by 0.02 in oxides."], "values": {"formation energy": -0.325}, "minus_measured": {"formation energy": 0.051}, "volume_above_measured_percent": -9.1, "magnetic_order": "none", "vCPU_hours": 0.74, "longest_run": "Our DFT code, LDA relaxation (12 atoms, 250 k-points, 7 steps): 70 s on 4 vCPUs (Intel Xeon)"}], "GGAs": [{"method": "AM05", "program": "VASP 6.6.1", "values": {"formation energy": -0.281}, "minus_measured": {"formation energy": 0.095}, "volume_above_measured_percent": -6.9, "magnetic_order": "none"}, {"method": "BLYP", "program": "our DFT code", "values": {"formation energy": -0.13}, "minus_measured": {"formation energy": 0.246}, "volume_above_measured_percent": 9.3, "magnetic_order": "antiferromagnetic, undecided", "vCPU_hours": 2.3, "longest_run": "Our DFT code, BLYP single point (24 atoms, 64 k-points, spin-polarised, light settings): 3.4 min on 4 vCPUs (Intel Xeon)"}, {"method": "PBE", "program": "VASP 6.6.1", "values": {"formation energy": -0.232}, "minus_measured": {"formation energy": 0.144}, "volume_above_measured_percent": -1.1, "magnetic_order": "none"}, {"method": "PBE", "program": "our DFT code", "values": {"formation energy": -0.231}, "minus_measured": {"formation energy": 0.145}, "volume_above_measured_percent": -1.2, "magnetic_order": "none", "vCPU_hours": 1.0, "longest_run": "Our DFT code, PBE relaxation (12 atoms, 250 k-points, 6 steps): 86 s on 4 vCPUs (Intel Xeon)"}, {"method": "PBEsol", "program": "our DFT code", "values": {"formation energy": -0.305}, "minus_measured": {"formation energy": 0.071}, "volume_above_measured_percent": -6.7, "magnetic_order": "none", "vCPU_hours": 0.67, "longest_run": "Our DFT code, PBEsol relaxation (12 atoms, 250 k-points, 7 steps): 76 s on 4 vCPUs (Intel Xeon)"}, {"method": "PBEsol", "program": "VASP 6.6.1", "values": {"formation energy": -0.306}, "minus_measured": {"formation energy": 0.07}, "volume_above_measured_percent": -6.5, "magnetic_order": "none"}, {"method": "revPBE", "program": "our DFT code", "values": {"formation energy": -0.145}, "minus_measured": {"formation energy": 0.231}, "volume_above_measured_percent": 1.7, "magnetic_order": "none", "vCPU_hours": 1.6, "longest_run": "Our DFT code, revPBE single point (24 atoms, 128 k-points, spin-polarised, light settings): 2.7 min on 16 vCPUs (Intel Xeon)"}, {"method": "RPBE", "program": "our DFT code", "values": {"formation energy": -0.118}, "minus_measured": {"formation energy": 0.258}, "volume_above_measured_percent": 3.3, "magnetic_order": "antiferromagnetic, undecided", "vCPU_hours": 6.5, "longest_run": "Our DFT code, RPBE relaxation (12 atoms, 432 k-points, spin-polarised, 7 steps): 9.7 min on 16 vCPUs (AMD EPYC)"}], "GGAs with dispersion forces": [{"method": "BEEF-vdW", "program": "VASP 6.6.1", "values": {"formation energy": -0.183}, "minus_measured": {"formation energy": 0.193}, "volume_above_measured_percent": 2.9, "magnetic_order": "none"}, {"method": "optB86b-vdW", "program": "VASP 6.6.1", "values": {"formation energy": -0.274}, "minus_measured": {"formation energy": 0.102}, "volume_above_measured_percent": -2.8, "magnetic_order": "none"}, {"method": "optB88-vdW", "program": "VASP 6.6.1", "values": {"formation energy": -0.256}, "minus_measured": {"formation energy": 0.12}, "volume_above_measured_percent": 0.0, "magnetic_order": "none"}, {"method": "PBE+D3", "program": "our DFT code", "caution": "Some of these results are doubtful; see the notes after them.", "values": {"formation energy": -0.299}, "minus_measured": {"formation energy": 0.077}, "volume_above_measured_percent": -5.3, "magnetic_order": "none", "vCPU_hours": 0.94, "longest_run": "Our DFT code, PBE+D3 relaxation (12 atoms, 250 k-points, 6 steps): 83 s on 4 vCPUs (Intel Xeon)", "notes_on_the_results": {"notes": ["D3's coefficients change steeply with this crystal's size, which may have given it a false cell, energy, modulus or magnetic order."]}}, {"method": "rev-vdW-DF2", "program": "VASP 6.6.1", "values": {"formation energy": -0.278}, "minus_measured": {"formation energy": 0.098}, "volume_above_measured_percent": -2.7, "magnetic_order": "none"}, {"method": "revPBE+D3", "program": "our DFT code", "caution": "Some of these results are doubtful; see the notes after them.", "values": {"formation energy": -0.329}, "minus_measured": {"formation energy": 0.047}, "volume_above_measured_percent": -6.9, "magnetic_order": "none", "vCPU_hours": 0.87, "longest_run": "Our DFT code, revPBE+D3 relaxation (12 atoms, 250 k-points, 6 steps): 83 s on 4 vCPUs (Intel Xeon)", "notes_on_the_results": {"notes": ["D3's coefficients change steeply with this crystal's size, which may have given it a false cell, energy, modulus or magnetic order."]}}, {"method": "rVV10", "program": "VASP 6.6.1", "values": {"formation energy": -0.2}, "minus_measured": {"formation energy": 0.176}, "volume_above_measured_percent": 3.5, "magnetic_order": "none"}, {"method": "vdW-DF-cx", "program": "VASP 6.6.1", "values": {"formation energy": -0.294}, "minus_measured": {"formation energy": 0.082}, "volume_above_measured_percent": -5.0, "magnetic_order": "none"}, {"method": "vdW-DF2", "program": "VASP 6.6.1", "values": {"formation energy": -0.172}, "minus_measured": {"formation energy": 0.204}, "volume_above_measured_percent": 15.5, "magnetic_order": "antiferromagnetic"}, {"method": "vdW-DF3-opt2", "program": "VASP 6.6.1", "values": {"formation energy": -0.286}, "minus_measured": {"formation energy": 0.09}, "volume_above_measured_percent": -3.1, "magnetic_order": "none"}, {"method": "BEEF-vdW, with its ensemble's spread", "program": "VASP 6.6.1", "relaxed_again_from": "r²SCAN", "uncertainty_of_the_calculation": {"formation energy": 0.09}, "values": {"formation energy": -0.183}, "minus_measured": {"formation energy": 0.193}}], "meta-GGAs": [{"method": "LAK", "program": "VASP 6.6.1", "values": {"formation energy": -0.354}, "minus_measured": {"formation energy": 0.022}, "volume_above_measured_percent": 13.0, "magnetic_order": "antiferromagnetic"}, {"method": "MS2", "program": "VASP 6.6.1", "notes": ["In our tests on magnetic metals, MS2's runs in VASP on one structure settled in states up to 0.17 eV per atom apart."], "values": {"formation energy": -0.336}, "minus_measured": {"formation energy": 0.04}, "volume_above_measured_percent": 1.9, "magnetic_order": "antiferromagnetic"}, {"method": "revTPSS", "program": "VASP 6.6.1", "notes": ["In our tests this functional took one or more elements, which it isn't run on, to energies that seem too low by over 0.1 eV per atom. A compound could do the same."], "values": {"formation energy": -0.227}, "minus_measured": {"formation energy": 0.149}, "volume_above_measured_percent": -5.5, "magnetic_order": "none"}, {"method": "r²SCAN", "program": "our DFT code", "values": {"formation energy": -0.326, "cohesive energy": 3.56}, "minus_measured": {"formation energy": 0.05, "cohesive energy": 0.06}, "volume_above_measured_percent": 3.7, "magnetic_order": "antiferromagnetic", "vCPU_hours": 9.4, "longest_run": "Our DFT code, r²SCAN single point with band energies (24 atoms, 216 k-points, bands at 96 k-points, spin-polarised): 8.3 min on 16 vCPUs (Intel Xeon)"}, {"method": "r²SCAN", "program": "VASP 6.6.1", "values": {"formation energy": -0.327, "cohesive energy": 3.56}, "minus_measured": {"formation energy": 0.049, "cohesive energy": 0.06}, "volume_above_measured_percent": 3.7, "magnetic_order": "antiferromagnetic"}, {"method": "r²SCAN", "program": "ABINIT 10.8.3", "values": {"formation energy": -0.33}, "minus_measured": {"formation energy": 0.046}, "volume_above_measured_percent": 3.5, "magnetic_order": "antiferromagnetic"}, {"method": "r²SCAN+D3", "program": "our DFT code", "values": {"formation energy": -0.348}, "minus_measured": {"formation energy": 0.028}, "volume_above_measured_percent": 1.1, "magnetic_order": "antiferromagnetic", "vCPU_hours": 6.9, "longest_run": "Our DFT code, r²SCAN+D3 relaxation (12 atoms, 250 k-points, spin-polarised, 8 steps): 2.9 min on 16 vCPUs (Intel Xeon)"}, {"method": "r²SCAN+D4", "program": "our DFT code", "values": {"formation energy": -0.347}, "minus_measured": {"formation energy": 0.029}, "volume_above_measured_percent": 2.1, "magnetic_order": "antiferromagnetic", "vCPU_hours": 12, "longest_run": "Our DFT code, r²SCAN+D4 single point (12 atoms, 250 k-points, spin-polarised, light settings): 4.9 min on 4 vCPUs (AMD EPYC)"}, {"method": "r²SCAN+rVV10", "program": "our DFT code", "values": {"formation energy": -0.346, "cohesive energy": 3.78}, "minus_measured": {"formation energy": 0.03, "cohesive energy": 0.28}, "volume_above_measured_percent": 1.6, "magnetic_order": "antiferromagnetic", "vCPU_hours": 5.2, "longest_run": "Our DFT code, r²SCAN+rVV10 single point (12 atoms, 250 k-points, spin-polarised, light settings): 6.2 min on 4 vCPUs (Intel Xeon)"}], "hybrid functionals": [{"method": "B3LYP", "program": "our DFT code", "values": {"formation energy": -0.413}, "minus_measured": {"formation energy": -0.037}, "volume_above_measured_percent": 13.2, "magnetic_order": "antiferromagnetic", "vCPU_hours": 15, "longest_run": "Our DFT code, B3LYP single point with band energies (24 atoms, 18 k-points, bands at 7 k-points, spin-polarised): 7.0 min on 32 vCPUs (Intel Xeon)"}, {"method": "HSE06", "program": "our DFT code", "values": {"formation energy": -0.54}, "minus_measured": {"formation energy": -0.164}, "volume_above_measured_percent": 6.4, "magnetic_order": "antiferromagnetic", "vCPU_hours": 45, "longest_run": "Our DFT code, HSE06 relaxation (24 atoms, 16 k-points, spin-polarised, 5 steps): 33 min on 32 vCPUs (Intel Xeon)", "notes_on_the_results": {"notes": ["Its formation energy is from fcc Ni (space group Fm-3m, antiferromagnetic in the lowest state that our search found in HSE06, unlike the real metal) and trigonal Se (space group P3_121)."]}}, {"method": "HSE06+D3", "program": "our DFT code", "caution": "Some of these results are doubtful; see the notes after them.", "values": {"formation energy": -0.597}, "minus_measured": {"formation energy": -0.221}, "volume_above_measured_percent": 0.8, "magnetic_order": "antiferromagnetic", "vCPU_hours": 73, "longest_run": "Our DFT code, HSE06+D3 relaxation (12 atoms, 54 k-points, spin-polarised, 5 steps): 46 min on 16 vCPUs (AMD EPYC)", "notes_on_the_results": {"notes": ["D3's coefficients change steeply with this crystal's size, which may have given it a false cell, energy, modulus or magnetic order."]}}, {"method": "HSEsol", "program": "our DFT code", "values": {"formation energy": -0.548}, "minus_measured": {"formation energy": -0.172}, "volume_above_measured_percent": 1.6, "magnetic_order": "antiferromagnetic", "vCPU_hours": 52, "longest_run": "Our DFT code, HSEsol relaxation (24 atoms, 16 k-points, spin-polarised, 5 steps): 44 min on 32 vCPUs (AMD EPYC)"}, {"method": "PBE0", "program": "our DFT code", "values": {"formation energy": -0.55}, "minus_measured": {"formation energy": -0.174}, "volume_above_measured_percent": 6.5, "magnetic_order": "antiferromagnetic", "vCPU_hours": 16, "longest_run": "Our DFT code, PBE0 single point (24 atoms, 16 k-points, spin-polarised): 5.8 min on 32 vCPUs (Intel Xeon)", "notes_on_the_results": {"notes": ["Its formation energy is from fcc Ni (space group Fm-3m, antiferromagnetic in the lowest state that our search found in PBE0, unlike the real metal) and trigonal Se (space group P3_121)."]}}, {"method": "r²SCAN0", "program": "our DFT code", "values": {"formation energy": -0.696}, "minus_measured": {"formation energy": -0.32}, "volume_above_measured_percent": 7.8, "magnetic_order": "antiferromagnetic", "vCPU_hours": 15, "longest_run": "Our DFT code, r²SCAN0 single point (24 atoms, 16 k-points, spin-polarised): 5.8 min on 32 vCPUs (AMD EPYC)", "notes_on_the_results": {"notes": ["Its formation energy is from fcc Ni (space group Fm-3m, antiferromagnetic in the lowest state that our search found in r²SCAN0, unlike the real metal) and trigonal Se (space group P3_121)."]}}, {"method": "r²SCANh", "program": "our DFT code", "values": {"formation energy": -0.477}, "minus_measured": {"formation energy": -0.101}, "volume_above_measured_percent": 5.8, "magnetic_order": "antiferromagnetic", "vCPU_hours": 12, "longest_run": "Our DFT code, PBEsol+U search for the lowest filling of the orbitals (12 atoms, 3×3×3 k-mesh, spin-polarised, light settings): 5.0 min on 4 vCPUs (Intel Xeon)"}]}, "without_a_value": [{"methods": ["PBE+U in our DFT code"], "why": "It ran, and gave no value of this that we count."}, {"methods": ["SCAN in VASP"], "why": "Our set-up doesn't run it."}, {"methods": ["AFQMC on cohesion, on r²SCAN in our DFT code"], "why": "Our set-up doesn't run it: This set-up of AFQMC has no energy for a free atom of Ni."}, {"methods": ["diffusion Monte Carlo on cohesion, on r²SCAN in our DFT code"], "why": "Our set-up doesn't run it: As it's set up here, diffusion Monte Carlo takes only an insulator without moments, and this crystal isn't one."}, {"methods": ["the RPA on formation and cohesion, on r²SCAN in our DFT code"], "why": "Our set-up doesn't run it: For the magnetic cell of this crystal, with 24 atoms in 439 Å³, one of the RPA's runs could outlast the 20 hours on 32 vCPUs that a run is given here. The time also goes by a cell's electrons and its symmetry, and is longer for a metal, a magnet or a narrow gap, which take a finer k-mesh here."}]}